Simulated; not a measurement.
{"formula": "V", "space_group": "Im-3m", "property": "heat capacity and entropy", "units": {"heat capacity": "J/(K·mol of atoms)", "standard entropy": "J/(K·mol of atoms)"}, "notes": ["A measured heat capacity is at constant pressure, and so tends to lie above one at constant volume. It also includes any share of the spins and of the conduction electrons.", "A measured entropy includes any share of the spins and of the conduction electrons, and what expansion adds, which a value at a fixed volume leaves out.", "The starting structure is a measured one from the Crystallography Open Database, with 1 atom in the primitive cell.", "A method without structure_from relaxed the crystal itself. Its time sums all of its runs on this crystal, with any search of magnetic orders. A method with structure_from starts from that ground state, whose runs its time leaves out, and so does one with relaxed_again_from, which then relaxes the crystal by its own method. Runs on elements and free atoms, which many crystals share, are mostly left out too. Machines differ, so like runs' times can differ severalfold. K-points are counted before symmetry."], "measured": [{"quantity": "heat capacity", "value": 24.9, "conditions": "at 298 K", "source": "quoted by the CRC Handbook of Chemistry and Physics, 2000"}, {"quantity": "standard entropy", "value": 28.9, "conditions": "at 298 K", "source": "quoted by the CRC Handbook of Chemistry and Physics, 2000"}], "calculated": {"learned potentials": [{"method": "PET-MAD, quasi-harmonic to first order, at constant pressure, on a structure that the potential relaxed and DFT didn't, at 300 K", "program": "the learned potential PET-MAD", "relaxed_again_from": "r²SCAN", "calculation": "quasi-harmonic phonons in a learned potential", "values": {"heat capacity": 23.5}, "minus_measured": {"heat capacity": -1.4}, "vCPU_hours": 0.05, "longest_run": "The learned potential PET-MAD, relaxation, and quasi-harmonic phonons in supercells (1-atom unit cell): 32 s on 4 vCPUs (AMD EPYC)"}, {"method": "PET-OMAD, quasi-harmonic to first order, at constant pressure, on a structure that the potential relaxed and DFT didn't, at 300 K", "program": "the learned potential PET-OMAD", "relaxed_again_from": "r²SCAN", "calculation": "quasi-harmonic phonons in a learned potential", "values": {"heat capacity": 23.8}, "minus_measured": {"heat capacity": -1.1}, "vCPU_hours": 0.039, "longest_run": "The learned potential PET-OMAD, relaxation, and quasi-harmonic phonons in supercells (1-atom unit cell): 25 s on 4 vCPUs (AMD EPYC)"}, {"method": "PET-OMat, quasi-harmonic to first order, at constant pressure, on a structure that the potential relaxed and DFT didn't, at 300 K", "program": "the learned potential PET-OMat", "relaxed_again_from": "r²SCAN", "calculation": "quasi-harmonic phonons in a learned potential", "values": {"heat capacity": 23.9}, "minus_measured": {"heat capacity": -1.0}, "vCPU_hours": 0.039, "longest_run": "The learned potential PET-OMat, relaxation, and quasi-harmonic phonons in supercells (1-atom unit cell): 25 s on 4 vCPUs (AMD EPYC)"}], "GGAs": [{"method": "PBEsol, quasi-harmonic to first order, at constant pressure, with the electrons' part, if any, at 300 K, on the crystal relaxed again in that", "program": "The DFT code; the learned potential PET-OMAD; the learned potential PET-MAD; the learned potential PET-OMat", "relaxed_again_from": "r²SCAN", "calculation": "quasi-harmonic phonons", "notes": ["Learned potentials only chose its wavevectors and screened its stability."], "values": {"heat capacity": 24.7}, "minus_measured": {"heat capacity": -0.2}, "vCPU_hours": 0.36, "longest_run": "PBEsol single point (6 atoms, 392 k-points, 529 eV cutoff): 20 s on 4 vCPUs (Intel Xeon)"}], "meta-GGAs": [{"method": "r²SCAN, quasi-harmonic to first order, at constant pressure, with the electrons' part, if any, at 300 K", "program": "The DFT code; the learned potential PET-OMAD; the learned potential PET-MAD; the learned potential PET-OMat", "structure_from": "r²SCAN", "calculation": "quasi-harmonic phonons", "notes": ["Learned potentials only chose its wavevectors and screened its stability."], "values": {"heat capacity": 24.8}, "minus_measured": {"heat capacity": -0.1}, "vCPU_hours": 0.7, "longest_run": "r²SCAN single point (6 atoms, 392 k-points): 31 s on 4 vCPUs (AMD EPYC)"}]}}